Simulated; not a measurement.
{"formula": "CuGaS2", "space_group": "I-42d", "property": "stiffness", "units": {"bulk modulus": "GPa", "hardness": "GPa"}, "notes": ["Crystals usually soften as they warm, so a modulus that is measured at room temperature tends to lie below the true one at 0 K.", "A hardness depends on the load, and on the sample's defects and grain size.", "The starting structure is a measured one from the Crystallography Open Database, with 8 atoms in the primitive cell.", "A method without structure_from relaxed the crystal itself. Its time sums all of its runs on this crystal, with any search of magnetic orders. A method with structure_from starts from that ground state, whose runs its time leaves out, and so does one with relaxed_again_from, which then relaxes the crystal by its own method. Runs on elements and free atoms, which many crystals share, are mostly left out too. Machines differ, so like runs' times can differ severalfold. K-points are counted before symmetry."], "measured": [{"quantity": "bulk modulus", "value": 96, "source": "quoted by Romero et al., arXiv:1102.0819, 2011"}, {"quantity": "hardness", "value": 4.31, "conditions": "by microhardness testing, on a polycrystal", "source": "Jahangirova et al., Azerbaijan Chemical Journal, 2019"}], "calculated": {"learned potentials": [{"method": "PET-MAD, Reuss's bound at 300 K, on a structure that the potential relaxed and DFT didn't", "program": "the learned potential PET-MAD", "relaxed_again_from": "r²SCAN", "calculation": "quasi-harmonic phonons in a learned potential", "values": {"bulk modulus": 74.9}, "details": {"bulk modulus": "and 78.4 at 0 K without vibrations"}, "minus_measured": {"bulk modulus": -21.1}, "vCPU_hours": 0.19, "longest_run": "The learned potential PET-MAD, relaxation, and quasi-harmonic phonons in supercells (8-atom unit cell): 2.6 min on 4 vCPUs (AMD EPYC)"}, {"method": "PET-OMAD, Reuss's bound at 300 K, on a structure that the potential relaxed and DFT didn't", "program": "the learned potential PET-OMAD", "relaxed_again_from": "r²SCAN", "calculation": "quasi-harmonic phonons in a learned potential", "values": {"bulk modulus": 78.2}, "details": {"bulk modulus": "and 83.2 at 0 K without vibrations"}, "minus_measured": {"bulk modulus": -17.8}, "vCPU_hours": 0.12, "longest_run": "The learned potential PET-OMAD, relaxation, and quasi-harmonic phonons in supercells (8-atom unit cell): 1.7 min on 4 vCPUs (AMD EPYC)"}, {"method": "PET-OMat, Reuss's bound at 300 K, on a structure that the potential relaxed and DFT didn't", "program": "the learned potential PET-OMat", "relaxed_again_from": "r²SCAN", "calculation": "quasi-harmonic phonons in a learned potential", "values": {"bulk modulus": 76.2}, "details": {"bulk modulus": "and 75.3 at 0 K without vibrations"}, "minus_measured": {"bulk modulus": -19.8}, "vCPU_hours": 0.12, "longest_run": "The learned potential PET-OMat, relaxation, and quasi-harmonic phonons in supercells (8-atom unit cell): 1.7 min on 4 vCPUs (AMD EPYC)"}], "the local density approximation": [{"method": "LDA", "program": "our DFT code", "structure_from": "LDA", "calculation": "small strains", "values": {"bulk modulus": 96.3}, "minus_measured": {"bulk modulus": 0.3}, "vCPU_hours": 0.24, "longest_run": "Our DFT code, LDA relaxation in a fixed cell for the elastic constants (8 atoms, 400 k-points, 5 steps): 39 s on 4 vCPUs (AMD EPYC)"}, {"method": "LDA, under hydrostatic pressure", "program": "our DFT code", "structure_from": "LDA", "calculation": "a calculation under pressure", "values": {"bulk modulus": 96.5}, "minus_measured": {"bulk modulus": 0.5}, "vCPU_hours": 0.091, "longest_run": "Our DFT code, LDA single point with band energies (8 atoms, 147 k-points, bands at 40 k-points): 20 s on 4 vCPUs (Intel Xeon)"}], "GGAs": [{"method": "AM05", "program": "VASP 6.6.1", "structure_from": "AM05", "calculation": "small strains", "values": {"bulk modulus": 84.7}, "minus_measured": {"bulk modulus": -11.3}}, {"method": "AM05, under hydrostatic pressure", "program": "VASP 6.6.1", "structure_from": "AM05", "calculation": "a calculation under pressure", "values": {"bulk modulus": 85.0}, "minus_measured": {"bulk modulus": -11.0}}, {"method": "BLYP", "program": "our DFT code", "structure_from": "BLYP", "calculation": "small strains", "values": {"bulk modulus": 62.2}, "minus_measured": {"bulk modulus": -33.8}, "vCPU_hours": 1.2, "longest_run": "Our DFT code, BLYP relaxation in a fixed cell for the elastic constants (8 atoms, 13×13×13 k-mesh, 5 steps): 68 s on 16 vCPUs (AMD EPYC)"}, {"method": "BLYP, under hydrostatic pressure", "program": "our DFT code", "structure_from": "BLYP", "calculation": "a calculation under pressure", "values": {"bulk modulus": 62.2}, "minus_measured": {"bulk modulus": -33.8}, "vCPU_hours": 0.21, "longest_run": "Our DFT code, BLYP relaxation in a fixed cell (8 atoms, 245 k-points, 3 steps): 44 s on 4 vCPUs (Intel Xeon)"}, {"method": "PBE", "program": "our DFT code", "structure_from": "PBE", "calculation": "small strains", "values": {"bulk modulus": 75.4}, "minus_measured": {"bulk modulus": -20.6}, "vCPU_hours": 0.41, "longest_run": "Our DFT code, PBE relaxation in a fixed cell for the elastic constants (8 atoms, 392 k-points, 6 steps): 28 s on 16 vCPUs (AMD EPYC)"}, {"method": "PBE, under hydrostatic pressure", "program": "our DFT code", "structure_from": "PBE", "calculation": "a calculation under pressure", "values": {"bulk modulus": 75.6}, "minus_measured": {"bulk modulus": -20.4}, "vCPU_hours": 0.16, "longest_run": "Our DFT code, PBE relaxation in a fixed cell (8 atoms, 245 k-points, 3 steps): 37 s on 4 vCPUs (Intel Xeon)"}, {"method": "PBEsol", "program": "our DFT code", "structure_from": "PBEsol", "calculation": "small strains", "values": {"bulk modulus": 88.0}, "minus_measured": {"bulk modulus": -8.0}, "vCPU_hours": 0.37, "longest_run": "Our DFT code, PBEsol relaxation in a fixed cell for the elastic constants (8 atoms, 392 k-points, 5 steps): 29 s on 16 vCPUs (Intel Xeon)"}, {"method": "PBEsol, Reuss's bound at 300 K, on the crystal relaxed again in that", "program": "Our DFT code; the learned potential PET-OMAD; the learned potential PET-MAD; the learned potential PET-OMat", "relaxed_again_from": "r²SCAN", "calculation": "quasi-harmonic phonons", "notes": ["Learned potentials only chose its wavevectors and screened its stability."], "values": {"bulk modulus": 84.5}, "details": {"bulk modulus": "and 88.1 at 0 K without vibrations"}, "minus_measured": {"bulk modulus": -11.5}, "vCPU_hours": 15, "longest_run": "Our DFT code, PBEsol single point (32 atoms, 120 k-points): 2.6 min on 16 vCPUs (Intel Xeon)"}, {"method": "PBEsol, under hydrostatic pressure", "program": "our DFT code", "structure_from": "PBEsol", "calculation": "a calculation under pressure", "values": {"bulk modulus": 88.1}, "minus_measured": {"bulk modulus": -7.9}, "vCPU_hours": 0.069, "longest_run": "Our DFT code, PBEsol relaxation in a fixed cell (8 atoms, 245 k-points, 3 steps): 13 s on 4 vCPUs (AMD EPYC)"}, {"method": "revPBE", "program": "our DFT code", "structure_from": "revPBE", "calculation": "small strains", "values": {"bulk modulus": 68.8}, "minus_measured": {"bulk modulus": -27.2}, "vCPU_hours": 0.33, "longest_run": "Our DFT code, revPBE relaxation in a fixed cell for the elastic constants (8 atoms, 392 k-points, 5 steps): 25 s on 16 vCPUs (Intel Xeon)"}, {"method": "revPBE, under hydrostatic pressure", "program": "our DFT code", "structure_from": "revPBE", "calculation": "a calculation under pressure", "values": {"bulk modulus": 68.8}, "minus_measured": {"bulk modulus": -27.2}, "vCPU_hours": 0.098, "longest_run": "Our DFT code, revPBE relaxation in a fixed cell (8 atoms, 245 k-points, 1 step): 19 s on 4 vCPUs (Intel Xeon)"}, {"method": "RPBE", "program": "our DFT code", "structure_from": "RPBE", "calculation": "small strains", "values": {"bulk modulus": 66.2}, "minus_measured": {"bulk modulus": -29.8}, "vCPU_hours": 0.39, "longest_run": "Our DFT code, RPBE relaxation in a fixed cell for the elastic constants (8 atoms, 392 k-points, 5 steps): 37 s on 16 vCPUs (AMD EPYC)"}, {"method": "RPBE, under hydrostatic pressure", "program": "our DFT code", "structure_from": "RPBE", "calculation": "a calculation under pressure", "values": {"bulk modulus": 66.3}, "minus_measured": {"bulk modulus": -29.7}, "vCPU_hours": 0.072, "longest_run": "Our DFT code, RPBE relaxation in a fixed cell (8 atoms, 245 k-points, 3 steps): 12 s on 4 vCPUs (AMD EPYC)"}], "GGAs with dispersion forces": [{"method": "BEEF-vdW", "program": "VASP 6.6.1", "structure_from": "BEEF-vdW", "calculation": "small strains", "values": {"bulk modulus": 68.7}, "minus_measured": {"bulk modulus": -27.3}}, {"method": "BEEF-vdW, under hydrostatic pressure", "program": "VASP 6.6.1", "structure_from": "BEEF-vdW", "calculation": "a calculation under pressure", "values": {"bulk modulus": 68.3}, "minus_measured": {"bulk modulus": -27.7}}, {"method": "optB86b-vdW", "program": "VASP 6.6.1", "structure_from": "optB86b-vdW", "calculation": "small strains", "values": {"bulk modulus": 80.9}, "minus_measured": {"bulk modulus": -15.1}}, {"method": "optB86b-vdW, under hydrostatic pressure", "program": "VASP 6.6.1", "structure_from": "optB86b-vdW", "calculation": "a calculation under pressure", "values": {"bulk modulus": 80.9}, "minus_measured": {"bulk modulus": -15.1}}, {"method": "optB88-vdW", "program": "VASP 6.6.1", "structure_from": "optB88-vdW", "calculation": "small strains", "values": {"bulk modulus": 76.5}, "minus_measured": {"bulk modulus": -19.5}}, {"method": "optB88-vdW, under hydrostatic pressure", "program": "VASP 6.6.1", "structure_from": "optB88-vdW", "calculation": "a calculation under pressure", "values": {"bulk modulus": 76.6}, "minus_measured": {"bulk modulus": -19.4}}, {"method": "PBE+D3", "program": "our DFT code", "structure_from": "PBE+D3", "calculation": "small strains", "values": {"bulk modulus": 84.5}, "minus_measured": {"bulk modulus": -11.5}, "vCPU_hours": 0.56, "longest_run": "Our DFT code, PBE+D3 relaxation in a fixed cell for the elastic constants (8 atoms, 392 k-points, 5 steps): 50 s on 16 vCPUs (AMD EPYC)"}, {"method": "PBE+D3, under hydrostatic pressure", "program": "our DFT code", "structure_from": "PBE+D3", "calculation": "a calculation under pressure", "values": {"bulk modulus": 84.6}, "minus_measured": {"bulk modulus": -11.4}, "vCPU_hours": 0.16, "longest_run": "Our DFT code, PBE+D3 relaxation in a fixed cell (8 atoms, 245 k-points, 3 steps): 30 s on 4 vCPUs (Intel Xeon)"}, {"method": "rev-vdW-DF2", "program": "VASP 6.6.1", "structure_from": "rev-vdW-DF2", "calculation": "small strains", "values": {"bulk modulus": 79.3}, "minus_measured": {"bulk modulus": -16.7}}, {"method": "rev-vdW-DF2, under hydrostatic pressure", "program": "VASP 6.6.1", "structure_from": "rev-vdW-DF2", "calculation": "a calculation under pressure", "values": {"bulk modulus": 79.2}, "minus_measured": {"bulk modulus": -16.8}}, {"method": "revPBE+D3", "program": "our DFT code", "structure_from": "revPBE+D3", "calculation": "small strains", "values": {"bulk modulus": 87.1}, "minus_measured": {"bulk modulus": -8.9}, "vCPU_hours": 0.3, "longest_run": "Our DFT code, revPBE+D3 relaxation in a fixed cell for the elastic constants (8 atoms, 392 k-points, 6 steps): 46 s on 4 vCPUs (AMD EPYC)"}, {"method": "revPBE+D3, under hydrostatic pressure", "program": "our DFT code", "structure_from": "revPBE+D3", "calculation": "a calculation under pressure", "values": {"bulk modulus": 87.2}, "minus_measured": {"bulk modulus": -8.8}, "vCPU_hours": 0.069, "longest_run": "Our DFT code, revPBE+D3 relaxation in a fixed cell (8 atoms, 245 k-points, 3 steps): 12 s on 4 vCPUs (Intel Xeon)"}, {"method": "rVV10", "program": "VASP 6.6.1", "structure_from": "rVV10", "calculation": "small strains", "values": {"bulk modulus": 74.5}, "minus_measured": {"bulk modulus": -21.5}}, {"method": "rVV10, under hydrostatic pressure", "program": "VASP 6.6.1", "structure_from": "rVV10", "calculation": "a calculation under pressure", "values": {"bulk modulus": 74.5}, "minus_measured": {"bulk modulus": -21.5}}, {"method": "vdW-DF-cx", "program": "VASP 6.6.1", "structure_from": "vdW-DF-cx", "calculation": "small strains", "values": {"bulk modulus": 84.5}, "minus_measured": {"bulk modulus": -11.5}}, {"method": "vdW-DF-cx, under hydrostatic pressure", "program": "VASP 6.6.1", "structure_from": "vdW-DF-cx", "calculation": "a calculation under pressure", "values": {"bulk modulus": 84.6}, "minus_measured": {"bulk modulus": -11.4}}, {"method": "vdW-DF2", "program": "VASP 6.6.1", "structure_from": "vdW-DF2", "calculation": "small strains", "values": {"bulk modulus": 59.1}, "minus_measured": {"bulk modulus": -36.9}}, {"method": "vdW-DF2, under hydrostatic pressure", "program": "VASP 6.6.1", "structure_from": "vdW-DF2", "calculation": "a calculation under pressure", "values": {"bulk modulus": 59.5}, "minus_measured": {"bulk modulus": -36.5}}, {"method": "vdW-DF3-opt2", "program": "VASP 6.6.1", "structure_from": "vdW-DF3-opt2", "calculation": "small strains", "values": {"bulk modulus": 80.7}, "minus_measured": {"bulk modulus": -15.3}}, {"method": "vdW-DF3-opt2, under hydrostatic pressure", "program": "VASP 6.6.1", "structure_from": "vdW-DF3-opt2", "calculation": "a calculation under pressure", "values": {"bulk modulus": 81.3}, "minus_measured": {"bulk modulus": -14.7}}], "meta-GGAs": [{"method": "LAK", "program": "VASP 6.6.1", "structure_from": "LAK", "calculation": "small strains", "values": {"bulk modulus": 80.0}, "minus_measured": {"bulk modulus": -16.0}}, {"method": "LAK, under hydrostatic pressure", "program": "VASP 6.6.1", "structure_from": "LAK", "calculation": "a calculation under pressure", "values": {"bulk modulus": 83.9}, "minus_measured": {"bulk modulus": -12.1}}, {"method": "MS2", "program": "VASP 6.6.1", "structure_from": "MS2", "calculation": "small strains", "values": {"bulk modulus": 84.4}, "minus_measured": {"bulk modulus": -11.6}}, {"method": "OFR2", "program": "VASP 6.6.1", "structure_from": "OFR2", "calculation": "small strains", "caution": "Some of these results are doubtful; see the notes after them.", "values": {"bulk modulus": 86.1}, "minus_measured": {"bulk modulus": -9.9}, "notes_on_the_results": {"notes": ["The constants are rough, as the different strains' results disagree by up to 6 GPa."]}}, {"method": "revTPSS", "program": "VASP 6.6.1", "structure_from": "revTPSS", "calculation": "small strains", "values": {"bulk modulus": 80.7}, "minus_measured": {"bulk modulus": -15.3}}, {"method": "r²SCAN", "program": "our DFT code", "structure_from": "r²SCAN", "calculation": "small strains", "values": {"bulk modulus": 85.8}, "minus_measured": {"bulk modulus": -10.2}, "vCPU_hours": 0.22, "longest_run": "Our DFT code, r²SCAN relaxation in a fixed cell for the elastic constants (8 atoms, 147 k-points, 5 steps): 42 s on 4 vCPUs (AMD EPYC)"}, {"method": "r²SCAN", "program": "VASP 6.6.1", "structure_from": "r²SCAN", "calculation": "small strains", "values": {"bulk modulus": 86.5}, "minus_measured": {"bulk modulus": -9.5}}, {"method": "r²SCAN+D3", "program": "our DFT code", "structure_from": "r²SCAN+D3", "calculation": "small strains", "values": {"bulk modulus": 89.6}, "minus_measured": {"bulk modulus": -6.4}, "vCPU_hours": 0.21, "longest_run": "Our DFT code, r²SCAN+D3 relaxation in a fixed cell for the elastic constants (8 atoms, 147 k-points, 5 steps): 33 s on 4 vCPUs (AMD EPYC)"}, {"method": "r²SCAN+D3, under hydrostatic pressure", "program": "our DFT code", "structure_from": "r²SCAN+D3", "calculation": "a calculation under pressure", "values": {"bulk modulus": 89.7}, "minus_measured": {"bulk modulus": -6.3}, "vCPU_hours": 0.17, "longest_run": "Our DFT code, r²SCAN+D3 relaxation in a fixed cell (8 atoms, 245 k-points, 3 steps): 26 s on 4 vCPUs (AMD EPYC)"}, {"method": "r²SCAN+D4", "program": "our DFT code", "structure_from": "r²SCAN+D4", "calculation": "small strains", "values": {"bulk modulus": 89.1}, "minus_measured": {"bulk modulus": -6.9}, "vCPU_hours": 0.36, "longest_run": "Our DFT code, r²SCAN+D4 relaxation in a fixed cell for the elastic constants (8 atoms, 147 k-points, 5 steps): 33 s on 4 vCPUs (AMD EPYC)"}, {"method": "r²SCAN+D4, under hydrostatic pressure", "program": "our DFT code", "structure_from": "r²SCAN+D4", "calculation": "a calculation under pressure", "values": {"bulk modulus": 89.2}, "minus_measured": {"bulk modulus": -6.8}, "vCPU_hours": 0.25, "longest_run": "Our DFT code, r²SCAN+D4 relaxation in a fixed cell (8 atoms, 245 k-points, 3 steps): 81 s on 4 vCPUs (Intel Xeon)"}, {"method": "r²SCAN+rVV10", "program": "our DFT code", "structure_from": "r²SCAN+rVV10", "calculation": "small strains", "values": {"bulk modulus": 89.4}, "minus_measured": {"bulk modulus": -6.6}, "vCPU_hours": 0.59, "longest_run": "Our DFT code, r²SCAN+rVV10 relaxation in a fixed cell for the elastic constants (8 atoms, 147 k-points, 6 steps): 39 s on 16 vCPUs (AMD EPYC)"}, {"method": "r²SCAN+rVV10, under hydrostatic pressure", "program": "our DFT code", "structure_from": "r²SCAN+rVV10", "calculation": "a calculation under pressure", "values": {"bulk modulus": 89.6}, "minus_measured": {"bulk modulus": -6.4}, "vCPU_hours": 0.51, "longest_run": "Our DFT code, r²SCAN+rVV10 relaxation in a fixed cell (8 atoms, 245 k-points, 3 steps): 45 s on 16 vCPUs (Intel Xeon)"}, {"method": "r²SCAN, Reuss's bound at 300 K", "program": "Our DFT code; the learned potential PET-OMAD; the learned potential PET-MAD; the learned potential PET-OMat", "structure_from": "r²SCAN", "calculation": "quasi-harmonic phonons", "notes": ["Learned potentials only chose its wavevectors and screened its stability."], "values": {"bulk modulus": 82.1}, "details": {"bulk modulus": "and 85.9 at 0 K without vibrations"}, "minus_measured": {"bulk modulus": -13.9}, "vCPU_hours": 3.9, "longest_run": "Our DFT code, r²SCAN single point (16 atoms, 72 k-points): 53 s on 16 vCPUs (Intel Xeon)"}, {"method": "r²SCAN, under hydrostatic pressure", "program": "our DFT code", "structure_from": "r²SCAN", "calculation": "a calculation under pressure", "values": {"bulk modulus": 85.9}, "minus_measured": {"bulk modulus": -10.1}, "vCPU_hours": 0.21, "longest_run": "Our DFT code, r²SCAN relaxation in a fixed cell (8 atoms, 245 k-points, 1 step): 46 s on 4 vCPUs (Intel Xeon)"}, {"method": "r²SCAN, under hydrostatic pressure", "program": "VASP 6.6.1", "structure_from": "r²SCAN", "calculation": "a calculation under pressure", "values": {"bulk modulus": 86.4}, "minus_measured": {"bulk modulus": -9.6}}, {"method": "SCAN", "program": "VASP 6.6.1", "structure_from": "SCAN", "calculation": "small strains", "values": {"bulk modulus": 88.0}, "minus_measured": {"bulk modulus": -8.0}}], "hybrid functionals": [{"method": "B3LYP", "program": "our DFT code", "structure_from": "B3LYP", "calculation": "small strains in a hybrid", "notes": ["Our DFT code strained the relaxed crystal in B3LYP. Its stresses are corrected for a coarse k-mesh by runs of r²SCAN."], "values": {"bulk modulus": 69.2}, "minus_measured": {"bulk modulus": -26.8}, "vCPU_hours": 2.5, "longest_run": "Our DFT code, B3LYP relaxation in a fixed cell for the elastic constants (8 atoms, 75 k-points, 3 steps): 2.0 min on 16 vCPUs (AMD EPYC)"}, {"method": "HSE06", "program": "our DFT code", "structure_from": "HSE06", "calculation": "small strains in HSE06", "notes": ["Our DFT code strained the relaxed crystal in HSE06. Its stresses are corrected for a coarse k-mesh by runs of r²SCAN."], "values": {"bulk modulus": 79.2}, "minus_measured": {"bulk modulus": -16.8}, "vCPU_hours": 3.3, "longest_run": "Our DFT code, HSE06 relaxation in a fixed cell for the elastic constants (8 atoms, 32 k-points, 4 steps): 4.1 min on 16 vCPUs (Intel Xeon)"}, {"method": "HSE06+D3", "program": "our DFT code", "structure_from": "HSE06+D3", "calculation": "small strains in HSE06", "notes": ["Our DFT code strained the relaxed crystal in HSE06+D3. Its stresses are corrected for a coarse k-mesh by runs of r²SCAN+rVV10."], "values": {"bulk modulus": 89.6}, "minus_measured": {"bulk modulus": -6.4}, "vCPU_hours": 2.5, "longest_run": "Our DFT code, HSE06+D3 relaxation in a fixed cell for the elastic constants (8 atoms, 32 k-points, 3 steps): 2.0 min on 16 vCPUs (Intel Xeon)"}, {"method": "HSEsol", "program": "our DFT code", "structure_from": "HSEsol", "calculation": "small strains in a hybrid", "notes": ["Our DFT code strained the relaxed crystal in HSEsol. Its stresses are corrected for a coarse k-mesh by runs of r²SCAN."], "values": {"bulk modulus": 88.8}, "minus_measured": {"bulk modulus": -7.2}, "vCPU_hours": 1.5, "longest_run": "Our DFT code, HSEsol relaxation in a fixed cell for the elastic constants (8 atoms, 32 k-points, 4 steps): 87 s on 16 vCPUs (AMD EPYC)"}, {"method": "PBE0", "program": "our DFT code", "structure_from": "PBE0", "calculation": "small strains in a hybrid", "notes": ["Our DFT code strained the relaxed crystal in PBE0. Its stresses are corrected for a coarse k-mesh by runs of r²SCAN."], "values": {"bulk modulus": 80.4}, "minus_measured": {"bulk modulus": -15.6}, "vCPU_hours": 1.3, "longest_run": "Our DFT code, PBE0 relaxation in a fixed cell for the elastic constants (8 atoms, 32 k-points, 4 steps): 96 s on 16 vCPUs (Intel Xeon)"}, {"method": "r²SCAN0", "program": "our DFT code", "structure_from": "r²SCAN0", "calculation": "small strains in a hybrid", "notes": ["Our DFT code strained the relaxed crystal in r²SCAN0. Its stresses are corrected for a coarse k-mesh by runs of r²SCAN."], "values": {"bulk modulus": 84.9}, "minus_measured": {"bulk modulus": -11.1}, "vCPU_hours": 1.6, "longest_run": "Our DFT code, r²SCAN0 relaxation in a fixed cell for the elastic constants (8 atoms, 32 k-points, 3 steps): 1.8 min on 16 vCPUs (AMD EPYC)"}, {"method": "r²SCANh", "program": "our DFT code", "structure_from": "r²SCANh", "calculation": "small strains in a hybrid", "notes": ["Our DFT code strained the relaxed crystal in r²SCANh. Its stresses are corrected for a coarse k-mesh by runs of r²SCAN."], "values": {"bulk modulus": 85.8}, "minus_measured": {"bulk modulus": -10.2}, "vCPU_hours": 1.5, "longest_run": "Our DFT code, r²SCANh relaxation in a fixed cell for the elastic constants (8 atoms, 32 k-points, 3 steps): 85 s on 16 vCPUs (AMD EPYC)"}], "the RPA": [{"method": "RPA", "program": "VASP 6.6.1; our DFT code", "structure_from": "r²SCAN", "calculation": "the RPA on the bulk modulus", "uncertainty_of_the_calculation": {"bulk modulus": 5.1}, "values": {"bulk modulus": 81.2}, "minus_measured": {"bulk modulus": -14.8}}], "quantum Monte Carlo and coupled clusters": [{"method": "AFQMC, under hydrostatic pressure", "program": "Our DFT code; VASP 6.6.1", "structure_from": "r²SCAN", "calculation": "AFQMC on the volume", "qualified_as": {"bulk modulus": "in a supercell of 8 atoms, carried to the infinite crystal by the RPA"}, "uncertainty_of_the_calculation": {"bulk modulus": 10.0}, "notes": ["Our DFT code calculated the energy by auxiliary-field quantum Monte Carlo (AFQMC) at 16.82, 18.59 and 20.54 Å³ per atom, in a supercell of 8 atoms at one k-point, with a basis made from PBEsol's orbitals. VASP carried it to the infinite crystal by the random-phase approximation (RPA) on Hartree–Fock orbitals. The cell's shape changes as it does under a slight pressure in r²SCAN. At each volume, r²SCAN relaxed the atoms."], "values": {"bulk modulus": 88.2}, "minus_measured": {"bulk modulus": -7.8}}]}}